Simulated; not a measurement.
{"formula": "YRh2", "space_group": "Fd-3m", "property": "formation and cohesive energy", "units": {"formation energy": "eV per atom", "cohesive energy": "eV per atom"}, "notes": ["A measured enthalpy of formation is usually for about 298 K, and from the elements in their standard states. It includes zero-point motion and the heat that the compound and its elements take up from 0 K, which a calculated formation energy leaves out.", "The measured volume is a single paper's, mostly at room temperature, and other papers' can differ from it by 1 or 2%.", "The starting structure is a measured one from the Crystallography Open Database, with 6 atoms in the primitive cell.", "A method without structure_from relaxed the crystal itself. Its time sums all of its runs on this crystal, with any search of magnetic orders. A method with structure_from starts from that ground state, whose runs its time leaves out, and so does one with relaxed_again_from, which then relaxes the crystal by its own method. Runs on elements and free atoms, which many crystals share, are mostly left out too. Machines differ, so like runs' times can differ severalfold. K-points are counted before symmetry."], "measured": [{"quantity": "enthalpy of formation", "value": -0.678, "conditions": "by direct-synthesis calorimetry, taken here to be of the form with space group Fd-3m", "source": "Selhaoui and Kleppa, Journal de Chimie Physique et de Physico-Chimie Biologique, 1993"}, {"quantity": "cohesive energy", "value": 5.98, "conditions": "as an enthalpy, which we made from the first enthalpy of formation above and the elements' measured enthalpies of atomisation at 298 K", "source": "for the elements, Li, A Compendium of Geochemistry, 2000, Table I-2, mostly from the NBS tables of 1982", "remark": "Vibrations, and the free atoms' spin–orbit coupling, usually put such a value below the cohesive energy that is calculated without them, most of all with light or with heavy elements."}], "calculated": {"learned potentials": [{"method": "MACE-MPA-0 (a learned potential that was trained on PBE), at its own relaxed structure and not DFT's", "program": "UPET 0.3.1; MACE 0.3.16; ASE 3.30", "values": {"formation energy": -0.737}, "minus_measured": {"formation energy": -0.059}, "vCPU_hours": 0.24, "longest_run": "The learned potentials MACE-MPA-0, PET-MAD, PET-OMat and PET-OMATPES, relaxation in each (24 atoms): 38 s on 4 vCPUs (AMD EPYC)", "time_is_shared_with": ["PET-MAD", "PET-OMATPES", "PET-OMat"]}, {"method": "PET-MAD (a learned potential that was trained on r²SCAN), at its own relaxed structure and not DFT's", "program": "UPET 0.3.1; MACE 0.3.16; ASE 3.30", "values": {"formation energy": -0.801}, "minus_measured": {"formation energy": -0.123}, "vCPU_hours": 0.24, "longest_run": "The learned potentials MACE-MPA-0, PET-MAD, PET-OMat and PET-OMATPES, relaxation in each (24 atoms): 38 s on 4 vCPUs (AMD EPYC)", "time_is_shared_with": ["PET-OMATPES", "PET-OMat", "MACE-MPA-0"]}, {"method": "PET-OMat (a learned potential that was trained on PBE), at its own relaxed structure and not DFT's", "program": "UPET 0.3.1; MACE 0.3.16; ASE 3.30", "values": {"formation energy": -0.737}, "minus_measured": {"formation energy": -0.059}, "vCPU_hours": 0.24, "longest_run": "The learned potentials MACE-MPA-0, PET-MAD, PET-OMat and PET-OMATPES, relaxation in each (24 atoms): 38 s on 4 vCPUs (AMD EPYC)", "time_is_shared_with": ["PET-MAD", "PET-OMATPES", "MACE-MPA-0"]}, {"method": "PET-OMATPES (a learned potential that was trained on r²SCAN), at its own relaxed structure and not DFT's", "program": "UPET 0.3.1; MACE 0.3.16; ASE 3.30", "values": {"formation energy": -0.771}, "minus_measured": {"formation energy": -0.093}, "vCPU_hours": 0.24, "longest_run": "The learned potentials MACE-MPA-0, PET-MAD, PET-OMat and PET-OMATPES, relaxation in each (24 atoms): 38 s on 4 vCPUs (AMD EPYC)", "time_is_shared_with": ["PET-MAD", "PET-OMat", "MACE-MPA-0"]}], "the local density approximation": [{"method": "LDA", "program": "our DFT code", "notes": ["Its PAW files were made for PBE, and in tests two programs' LDA formation energies typically differed by 0.01 eV per atom, and by 0.02 in oxides."], "values": {"formation energy": -0.751}, "minus_measured": {"formation energy": -0.073}, "volume_above_measured_percent": -4.2, "vCPU_hours": 0.11, "longest_run": "Our DFT code, LDA single point (6 atoms, 5×5×5 k-mesh, spin-polarised): 21 s on 4 vCPUs (Intel Xeon)"}], "GGAs": [{"method": "BLYP", "program": "our DFT code", "values": {"formation energy": -0.814}, "minus_measured": {"formation energy": -0.136}, "volume_above_measured_percent": 7.0, "vCPU_hours": 0.11, "longest_run": "Our DFT code, BLYP single point (6 atoms, 5×5×5 k-mesh, spin-polarised): 20 s on 4 vCPUs (Intel Xeon)"}, {"method": "PBE", "program": "VASP 6.6.1", "values": {"formation energy": -0.735}, "minus_measured": {"formation energy": -0.057}, "volume_above_measured_percent": 2.4}, {"method": "PBE", "program": "our DFT code", "values": {"formation energy": -0.735}, "minus_measured": {"formation energy": -0.057}, "volume_above_measured_percent": 2.4, "vCPU_hours": 0.1, "longest_run": "Our DFT code, PBE single point (6 atoms, 9×9×9 k-mesh): 16 s on 4 vCPUs (Intel Xeon)"}, {"method": "PBEsol", "program": "our DFT code", "values": {"formation energy": -0.729}, "minus_measured": {"formation energy": -0.051}, "volume_above_measured_percent": -1.8, "vCPU_hours": 0.11, "longest_run": "Our DFT code, PBEsol single point (6 atoms, 5×5×5 k-mesh, spin-polarised): 21 s on 4 vCPUs (Intel Xeon)"}, {"method": "PBEsol", "program": "VASP 6.6.1", "values": {"formation energy": -0.729}, "minus_measured": {"formation energy": -0.051}, "volume_above_measured_percent": -1.8}, {"method": "revPBE", "program": "our DFT code", "values": {"formation energy": -0.729}, "minus_measured": {"formation energy": -0.051}, "volume_above_measured_percent": 4.0, "vCPU_hours": 0.11, "longest_run": "Our DFT code, revPBE relaxation (6 atoms, 7×7×7 k-mesh, 5 steps): 20 s on 4 vCPUs (Intel Xeon)"}, {"method": "RPBE", "program": "our DFT code", "values": {"formation energy": -0.726}, "minus_measured": {"formation energy": -0.048}, "volume_above_measured_percent": 4.7, "vCPU_hours": 0.11, "longest_run": "Our DFT code, RPBE single point (6 atoms, 5×5×5 k-mesh, spin-polarised): 19 s on 4 vCPUs (Intel Xeon)"}], "GGAs with dispersion forces": [{"method": "BEEF-vdW", "program": "VASP 6.6.1", "values": {"formation energy": -0.745}, "minus_measured": {"formation energy": -0.067}, "volume_above_measured_percent": 3.8}, {"method": "optB86b-vdW", "program": "VASP 6.6.1", "values": {"formation energy": -0.752}, "minus_measured": {"formation energy": -0.074}, "volume_above_measured_percent": 0.0}, {"method": "PBE+D3", "program": "our DFT code", "values": {"formation energy": -0.737}, "minus_measured": {"formation energy": -0.059}, "volume_above_measured_percent": -0.9, "vCPU_hours": 0.12, "longest_run": "Our DFT code, PBE+D3 relaxation (6 atoms, 7×7×7 k-mesh, 5 steps): 19 s on 4 vCPUs (Intel Xeon)"}, {"method": "rev-vdW-DF2", "program": "VASP 6.6.1", "values": {"formation energy": -0.753}, "minus_measured": {"formation energy": -0.075}, "volume_above_measured_percent": 0.3}, {"method": "revPBE+D3", "program": "our DFT code", "values": {"formation energy": -0.717}, "minus_measured": {"formation energy": -0.039}, "volume_above_measured_percent": -2.1, "vCPU_hours": 0.11, "longest_run": "Our DFT code, revPBE+D3 relaxation (6 atoms, 7×7×7 k-mesh, 5 steps): 17 s on 4 vCPUs (Intel Xeon)"}, {"method": "rVV10", "program": "VASP 6.6.1", "values": {"formation energy": -0.729}, "minus_measured": {"formation energy": -0.051}, "volume_above_measured_percent": 4.8}, {"method": "vdW-DF-cx", "program": "VASP 6.6.1", "values": {"formation energy": -0.74}, "minus_measured": {"formation energy": -0.062}, "volume_above_measured_percent": -1.4}, {"method": "vdW-DF2", "program": "VASP 6.6.1", "values": {"formation energy": -0.797}, "minus_measured": {"formation energy": -0.119}, "volume_above_measured_percent": 10.2}, {"method": "vdW-DF3-opt2", "program": "VASP 6.6.1", "values": {"formation energy": -0.754}, "minus_measured": {"formation energy": -0.076}, "volume_above_measured_percent": -0.1}, {"method": "BEEF-vdW, with its ensemble's spread", "program": "VASP 6.6.1", "relaxed_again_from": "r²SCAN", "uncertainty_of_the_calculation": {"formation energy": 0.09}, "values": {"formation energy": -0.745}, "minus_measured": {"formation energy": -0.067}}], "meta-GGAs": [{"method": "LAK", "program": "VASP 6.6.1", "notes": ["Its formation energy is from hcp Y (space group P6_3/mmc, ferromagnetic in LAK, unlike the real metal) and fcc Rh (space group Fm-3m)."], "values": {"formation energy": -0.72}, "minus_measured": {"formation energy": -0.042}, "volume_above_measured_percent": 5.5}, {"method": "MS2", "program": "VASP 6.6.1", "notes": ["Its formation energy is from hcp Y (space group P6_3/mmc, ferromagnetic in MS2, unlike the real metal) and fcc Rh (space group Fm-3m)."], "values": {"formation energy": -0.695}, "minus_measured": {"formation energy": -0.017}, "volume_above_measured_percent": -0.5}, {"method": "revTPSS", "program": "VASP 6.6.1", "notes": ["In our tests this functional took one or more elements, which it isn't run on, to energies that seem too low by over 0.1 eV per atom. A compound could do the same."], "values": {"formation energy": -0.693}, "minus_measured": {"formation energy": -0.015}, "volume_above_measured_percent": -0.9}, {"method": "r²SCAN", "program": "our DFT code", "notes": ["Its formation energy is from hcp Y (space group P6_3/mmc, ferromagnetic in r²SCAN, unlike the real metal; the moments lower it by about 40 meV per atom) and fcc Rh (space group Fm-3m)."], "values": {"formation energy": -0.774, "cohesive energy": 5.77}, "minus_measured": {"formation energy": -0.096, "cohesive energy": -0.21}, "volume_above_measured_percent": 0.4, "vCPU_hours": 0.14, "longest_run": "Our DFT code, r²SCAN relaxation (6 atoms, 7×7×7 k-mesh, 5 steps): 23 s on 4 vCPUs (Intel Xeon)"}, {"method": "r²SCAN", "program": "VASP 6.6.1", "notes": ["Its formation energy is from hcp Y (space group P6_3/mmc, ferromagnetic in r²SCAN, unlike the real metal; the moments lower it by about 40 meV per atom) and fcc Rh (space group Fm-3m)."], "values": {"formation energy": -0.775, "cohesive energy": 5.77}, "minus_measured": {"formation energy": -0.097, "cohesive energy": -0.21}, "volume_above_measured_percent": 0.4}, {"method": "r²SCAN", "program": "ABINIT 10.8.3", "notes": ["Its formation energy is from hcp Y (space group P6_3/mmc, ferromagnetic in r²SCAN, unlike the real metal; the moments lower it by about 40 meV per atom) and fcc Rh (space group Fm-3m)."], "values": {"formation energy": -0.779}, "minus_measured": {"formation energy": -0.101}, "volume_above_measured_percent": 0.6}, {"method": "r²SCAN+D3", "program": "our DFT code", "notes": ["Its formation energy is from hcp Y (space group P6_3/mmc, ferromagnetic in r²SCAN+D3, unlike the real metal; the moments lower it by about 40 meV per atom) and fcc Rh (space group Fm-3m)."], "values": {"formation energy": -0.777}, "minus_measured": {"formation energy": -0.099}, "volume_above_measured_percent": -1.0, "vCPU_hours": 0.14, "longest_run": "Our DFT code, r²SCAN+D3 single point (6 atoms, 5×5×5 k-mesh, spin-polarised): 24 s on 4 vCPUs (Intel Xeon)"}, {"method": "r²SCAN+D4", "program": "our DFT code", "notes": ["Its formation energy is from hcp Y (space group P6_3/mmc, ferromagnetic in r²SCAN+D4, unlike the real metal; the moments lower it by about 40 meV per atom) and fcc Rh (space group Fm-3m)."], "values": {"formation energy": -0.758}, "minus_measured": {"formation energy": -0.08}, "volume_above_measured_percent": -0.5, "vCPU_hours": 0.14, "longest_run": "Our DFT code, r²SCAN+D4 relaxation (6 atoms, 7×7×7 k-mesh, 5 steps): 23 s on 4 vCPUs (Intel Xeon)"}, {"method": "r²SCAN+rVV10", "program": "our DFT code", "notes": ["Its formation energy is from hcp Y (space group P6_3/mmc, ferromagnetic in r²SCAN+rVV10, unlike the real metal; the moments lower it by about 40 meV per atom) and fcc Rh (space group Fm-3m)."], "values": {"formation energy": -0.763, "cohesive energy": 6.09}, "minus_measured": {"formation energy": -0.085, "cohesive energy": 0.11}, "volume_above_measured_percent": -0.6, "vCPU_hours": 0.13, "longest_run": "Our DFT code, r²SCAN+rVV10 single point (6 atoms, 5×5×5 k-mesh, spin-polarised): 21 s on 4 vCPUs (Intel Xeon)"}, {"method": "SCAN", "program": "VASP 6.6.1", "notes": ["Its formation energy is from hcp Y (space group P6_3/mmc, ferromagnetic in SCAN, unlike the real metal) and fcc Rh (space group Fm-3m)."], "values": {"formation energy": -0.823}, "minus_measured": {"formation energy": -0.145}, "volume_above_measured_percent": -0.8}], "hybrid functionals": [{"method": "B3LYP", "program": "our DFT code", "notes": ["Its formation energy is from hcp Y (space group P6_3/mmc, antiferromagnetic in the lowest state that our search found in B3LYP, unlike the real metal) and fcc Rh (space group Fm-3m)."], "values": {"formation energy": -0.951}, "minus_measured": {"formation energy": -0.273}, "volume_above_measured_percent": 3.5, "vCPU_hours": 0.62, "longest_run": "Our DFT code, B3LYP relaxation (6 atoms, 5×5×5 k-mesh, 5 steps): 38 s on 16 vCPUs (AMD EPYC)"}, {"method": "HSE06", "program": "our DFT code", "notes": ["Its formation energy is from hcp Y (space group P6_3/mmc, ferromagnetic in the lowest state that our search found in HSE06, unlike the real metal; the moments lower it by about 50 meV per atom) and fcc Rh (space group Fm-3m)."], "values": {"formation energy": -0.854}, "minus_measured": {"formation energy": -0.176}, "volume_above_measured_percent": -0.7, "vCPU_hours": 0.55, "longest_run": "Our DFT code, HSE06 relaxation (6 atoms, 5×5×5 k-mesh, 4 steps): 33 s on 16 vCPUs (AMD EPYC)"}, {"method": "HSE06", "program": "VASP 6.6.1", "values": {"formation energy": -0.822}, "minus_measured": {"formation energy": -0.144}, "volume_above_measured_percent": -0.5, "notes_on_the_results": {"notes": ["Its formation energy is from hcp Y (space group P6_3/mmc, ferromagnetic in the lowest state that our search found in HSE06, unlike the real metal; the moments lower it by about 50 meV per atom) and fcc Rh (space group Fm-3m, ferromagnetic in the lowest state that our search found in HSE06, unlike the real metal)."]}}, {"method": "HSE06+D3", "program": "our DFT code", "notes": ["Its formation energy is from hcp Y (space group P6_3/mmc, antiferromagnetic in the lowest state that our search found in HSE06+D3, unlike the real metal) and fcc Rh (space group Fm-3m)."], "values": {"formation energy": -0.892}, "minus_measured": {"formation energy": -0.214}, "volume_above_measured_percent": -4.9, "vCPU_hours": 0.73, "longest_run": "Our DFT code, HSE06+D3 relaxation (6 atoms, 5×5×5 k-mesh, 5 steps): 62 s on 16 vCPUs (AMD EPYC)"}, {"method": "HSEsol", "program": "our DFT code", "notes": ["Its formation energy is from hcp Y (space group P6_3/mmc, ferromagnetic in the lowest state that our search found in HSEsol, unlike the real metal) and fcc Rh (space group Fm-3m)."], "values": {"formation energy": -0.861}, "minus_measured": {"formation energy": -0.183}, "volume_above_measured_percent": -3.3, "vCPU_hours": 0.72, "longest_run": "Our DFT code, HSEsol relaxation (6 atoms, 5×5×5 k-mesh, 5 steps): 89 s on 16 vCPUs (Intel Xeon)"}, {"method": "PBE0", "program": "our DFT code", "notes": ["Its formation energy is from hcp Y (space group P6_3/mmc, ferromagnetic in the lowest state that our search found in PBE0, unlike the real metal) and fcc Rh (space group Fm-3m)."], "values": {"formation energy": -0.873}, "minus_measured": {"formation energy": -0.195}, "volume_above_measured_percent": -0.6, "vCPU_hours": 0.66, "longest_run": "Our DFT code, PBE0 relaxation (6 atoms, 5×5×5 k-mesh, 4 steps): 44 s on 16 vCPUs (AMD EPYC)"}, {"method": "r²SCAN0", "program": "our DFT code", "notes": ["Its formation energy is from hcp Y (space group P6_3/mmc, antiferromagnetic in the lowest state that our search found in r²SCAN0, unlike the real metal) and fcc Rh (space group Fm-3m)."], "values": {"formation energy": -0.904}, "minus_measured": {"formation energy": -0.226}, "volume_above_measured_percent": -1.7, "vCPU_hours": 0.62, "longest_run": "Our DFT code, r²SCAN0 relaxation (6 atoms, 5×5×5 k-mesh, 5 steps): 39 s on 16 vCPUs (AMD EPYC)"}, {"method": "r²SCANh", "program": "our DFT code", "notes": ["Its formation energy is from hcp Y (space group P6_3/mmc, ferromagnetic in the lowest state that our search found in r²SCANh, unlike the real metal; the moments lower it by about 75 meV per atom) and fcc Rh (space group Fm-3m)."], "values": {"formation energy": -0.831}, "minus_measured": {"formation energy": -0.153}, "volume_above_measured_percent": -0.5, "vCPU_hours": 0.51, "longest_run": "Our DFT code, r²SCANh relaxation (6 atoms, 5×5×5 k-mesh, 4 steps): 28 s on 16 vCPUs (AMD EPYC)"}], "the RPA": [{"method": "RPA", "program": "VASP 6.6.1", "structure_from": "r²SCAN", "uncertainty_of_the_calculation": {"formation energy": 0.04, "cohesive energy": 0.2}, "notes": ["The RPA's orbitals, r²SCAN's and not PBEsol's, were chosen here partly because they matched measured energies and volumes slightly better, in tests that may have included this crystal."], "values": {"formation energy": -0.72, "cohesive energy": 5.91}, "minus_measured": {"formation energy": -0.04, "cohesive energy": -0.07}}]}, "without_a_value": [{"methods": ["AM05 in VASP"], "why": "Our set-up doesn't run it."}, {"methods": ["optB88-vdW in VASP"], "why": "Our set-up doesn't run it."}, {"methods": ["r²SCAN-L in VASP"], "why": "Our set-up doesn't run it."}, {"methods": ["OFR2 in VASP"], "why": "Our set-up doesn't run it."}, {"methods": ["AFQMC on cohesion, on r²SCAN in our DFT code"], "why": "Our set-up doesn't run it: As it's set up here, AFQMC walks closed shells at one k-point, so it takes only an insulator without moments, and this crystal isn't one."}, {"methods": ["diffusion Monte Carlo on cohesion, on r²SCAN in our DFT code"], "why": "Our set-up doesn't run it: As it's set up here, diffusion Monte Carlo takes only an insulator without moments, and this crystal isn't one."}]}